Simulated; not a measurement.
{"formula": "ThO2", "space_group": "Fm-3m", "property": "formation and cohesive energy", "units": {"formation energy": "eV per atom", "cohesive energy": "eV per atom"}, "notes": ["A measured enthalpy of formation is usually for about 298 K, and from the elements in their standard states. It includes zero-point motion and the heat that the compound and its elements take up from 0 K, which a calculated formation energy leaves out.", "The measured volume is a single paper's, mostly at room temperature, and other papers' can differ from it by 1 or 2%.", "The starting structure is a measured one from the Crystallography Open Database, with 3 atoms in the primitive cell.", "A method without structure_from relaxed the crystal itself. Its time sums all of its runs on this crystal, with any search of magnetic orders. A method with structure_from starts from that ground state, whose runs its time leaves out, and so does one with relaxed_again_from, which then relaxes the crystal by its own method. Runs on elements and free atoms, which many crystals share, are mostly left out too. Machines differ, so like runs' times can differ severalfold. K-points are counted before symmetry."], "measured": [{"quantity": "enthalpy of formation", "value": -4.238, "conditions": "at 298 K, taken here to be of the form with space group Fm-3m", "source": "quoted by Peterson and Curtis, ORNL-4603, 1970"}, {"quantity": "cohesive energy", "value": 8.04, "conditions": "as an enthalpy, which we made from the first enthalpy of formation above and the elements' measured enthalpies of atomisation at 298 K", "source": "for the elements, Cox et al., CODATA Key Values for Thermodynamics, 1989", "remark": "Vibrations, and the free atoms' spin–orbit coupling, usually put such a value below the cohesive energy that is calculated without them, most of all with light or with heavy elements."}], "calculated": {"learned potentials": [{"method": "MACE-MPA-0 (a learned potential that was trained on PBE), at its own relaxed structure and not DFT's", "program": "UPET 0.3.1; MACE 0.3.16; ASE 3.30", "values": {"formation energy": -3.828}, "minus_measured": {"formation energy": 0.41}, "vCPU_hours": 0.23, "longest_run": "The learned potentials MACE-MPA-0, PET-MAD, PET-OMat and PET-OMATPES, relaxation in each (8 atoms): 48 s on 4 vCPUs (AMD EPYC)", "time_is_shared_with": ["PET-MAD", "PET-OMATPES", "PET-OMat"]}, {"method": "PET-MAD (a learned potential that was trained on r²SCAN), at its own relaxed structure and not DFT's", "program": "UPET 0.3.1; MACE 0.3.16; ASE 3.30", "values": {"formation energy": -4.162}, "minus_measured": {"formation energy": 0.076}, "vCPU_hours": 0.23, "longest_run": "The learned potentials MACE-MPA-0, PET-MAD, PET-OMat and PET-OMATPES, relaxation in each (8 atoms): 48 s on 4 vCPUs (AMD EPYC)", "time_is_shared_with": ["PET-OMATPES", "PET-OMat", "MACE-MPA-0"]}, {"method": "PET-OMat (a learned potential that was trained on PBE), at its own relaxed structure and not DFT's", "program": "UPET 0.3.1; MACE 0.3.16; ASE 3.30", "values": {"formation energy": -3.897}, "minus_measured": {"formation energy": 0.341}, "vCPU_hours": 0.23, "longest_run": "The learned potentials MACE-MPA-0, PET-MAD, PET-OMat and PET-OMATPES, relaxation in each (8 atoms): 48 s on 4 vCPUs (AMD EPYC)", "time_is_shared_with": ["PET-MAD", "PET-OMATPES", "MACE-MPA-0"]}, {"method": "PET-OMATPES (a learned potential that was trained on r²SCAN), at its own relaxed structure and not DFT's", "program": "UPET 0.3.1; MACE 0.3.16; ASE 3.30", "values": {"formation energy": -4.203}, "minus_measured": {"formation energy": 0.035}, "vCPU_hours": 0.23, "longest_run": "The learned potentials MACE-MPA-0, PET-MAD, PET-OMat and PET-OMATPES, relaxation in each (8 atoms): 48 s on 4 vCPUs (AMD EPYC)", "time_is_shared_with": ["PET-MAD", "PET-OMat", "MACE-MPA-0"]}], "the local density approximation": [{"method": "LDA", "program": "our DFT code", "notes": ["Its PAW files were made for PBE, and in tests two programs' LDA formation energies typically differed by 0.01 eV per atom, and by 0.02 in oxides."], "values": {"formation energy": -4.264}, "minus_measured": {"formation energy": -0.026}, "volume_above_measured_percent": -3.7, "vCPU_hours": 0.026, "longest_run": "Our DFT code, LDA single point (3 atoms, 6×6×6 k-mesh, spin-polarised): 4 s on 4 vCPUs (Intel Xeon)"}], "GGAs": [{"method": "BLYP", "program": "our DFT code", "values": {"formation energy": -4.057}, "minus_measured": {"formation energy": 0.181}, "volume_above_measured_percent": 4.9, "vCPU_hours": 0.028, "longest_run": "Our DFT code, BLYP single point with band energies (3 atoms, 6×6×6 k-mesh, bands at 11 k-points): 6 s on 4 vCPUs (Intel Xeon)"}, {"method": "PBE", "program": "VASP 6.6.1", "values": {"formation energy": -3.876}, "minus_measured": {"formation energy": 0.362}, "volume_above_measured_percent": 1.5}, {"method": "PBE", "program": "our DFT code", "values": {"formation energy": -3.878}, "minus_measured": {"formation energy": 0.36}, "volume_above_measured_percent": 1.3, "vCPU_hours": 0.027, "longest_run": "Our DFT code, PBE single point (3 atoms, 6×6×6 k-mesh, spin-polarised): 6 s on 4 vCPUs (Intel Xeon)"}, {"method": "PBEsol", "program": "our DFT code", "values": {"formation energy": -3.962}, "minus_measured": {"formation energy": 0.276}, "volume_above_measured_percent": -1.9, "vCPU_hours": 0.028, "longest_run": "Our DFT code, PBEsol relaxation (3 atoms, 6×6×6 k-mesh, 5 steps): 5 s on 4 vCPUs (Intel Xeon)"}, {"method": "PBEsol", "program": "VASP 6.6.1", "values": {"formation energy": -3.964}, "minus_measured": {"formation energy": 0.274}, "volume_above_measured_percent": -1.6}, {"method": "revPBE", "program": "our DFT code", "values": {"formation energy": -3.708}, "minus_measured": {"formation energy": 0.53}, "volume_above_measured_percent": 2.6, "vCPU_hours": 0.028, "longest_run": "Our DFT code, revPBE relaxation (3 atoms, 6×6×6 k-mesh, 5 steps): 5 s on 4 vCPUs (Intel Xeon)"}, {"method": "RPBE", "program": "our DFT code", "values": {"formation energy": -3.693}, "minus_measured": {"formation energy": 0.545}, "volume_above_measured_percent": 3.2, "vCPU_hours": 0.027, "longest_run": "Our DFT code, RPBE single point (3 atoms, 6×6×6 k-mesh, spin-polarised): 5 s on 4 vCPUs (Intel Xeon)"}], "GGAs with dispersion forces": [{"method": "BEEF-vdW", "program": "VASP 6.6.1", "values": {"formation energy": -3.919}, "minus_measured": {"formation energy": 0.319}, "volume_above_measured_percent": 2.6}, {"method": "optB86b-vdW", "program": "VASP 6.6.1", "values": {"formation energy": -4.084}, "minus_measured": {"formation energy": 0.154}, "volume_above_measured_percent": 0.1}, {"method": "optB88-vdW", "program": "VASP 6.6.1", "values": {"formation energy": -4.194}, "minus_measured": {"formation energy": 0.044}, "volume_above_measured_percent": 1.4}, {"method": "rev-vdW-DF2", "program": "VASP 6.6.1", "values": {"formation energy": -4.076}, "minus_measured": {"formation energy": 0.162}, "volume_above_measured_percent": 0.4}, {"method": "rVV10", "program": "VASP 6.6.1", "values": {"formation energy": -4.121}, "minus_measured": {"formation energy": 0.117}, "volume_above_measured_percent": 3.7}, {"method": "vdW-DF-cx", "program": "VASP 6.6.1", "values": {"formation energy": -4.013}, "minus_measured": {"formation energy": 0.225}, "volume_above_measured_percent": -0.8}, {"method": "vdW-DF2", "program": "VASP 6.6.1", "values": {"formation energy": -4.283}, "minus_measured": {"formation energy": -0.045}, "volume_above_measured_percent": 7.6}, {"method": "vdW-DF3-opt2", "program": "VASP 6.6.1", "values": {"formation energy": -4.115}, "minus_measured": {"formation energy": 0.123}, "volume_above_measured_percent": 0.1}, {"method": "BEEF-vdW, with its ensemble's spread", "program": "VASP 6.6.1", "relaxed_again_from": "r²SCAN", "uncertainty_of_the_calculation": {"formation energy": 0.36}, "values": {"formation energy": -3.919}, "minus_measured": {"formation energy": 0.319}}], "meta-GGAs": [{"method": "LAK", "program": "VASP 6.6.1", "values": {"formation energy": -4.252}, "minus_measured": {"formation energy": -0.014}, "volume_above_measured_percent": 3.4}, {"method": "MS2", "program": "VASP 6.6.1", "values": {"formation energy": -3.937}, "minus_measured": {"formation energy": 0.301}, "volume_above_measured_percent": -1.2}, {"method": "revTPSS", "program": "VASP 6.6.1", "notes": ["In our tests this functional took one or more elements, which it isn't run on, to energies that seem too low by over 0.1 eV per atom. A compound could do the same."], "values": {"formation energy": -3.908}, "minus_measured": {"formation energy": 0.33}, "volume_above_measured_percent": 0.2}, {"method": "r²SCAN", "program": "our DFT code", "values": {"formation energy": -4.194, "cohesive energy": 8.07}, "minus_measured": {"formation energy": 0.044, "cohesive energy": 0.03}, "volume_above_measured_percent": 0.5, "vCPU_hours": 0.03, "longest_run": "Our DFT code, r²SCAN single point with band energies (3 atoms, 6×6×6 k-mesh, bands at 33 k-points): 5 s on 4 vCPUs (AMD EPYC)"}, {"method": "r²SCAN", "program": "VASP 6.6.1", "values": {"formation energy": -4.2, "cohesive energy": 8.05}, "minus_measured": {"formation energy": 0.038, "cohesive energy": 0.01}, "volume_above_measured_percent": 0.6}, {"method": "r²SCAN+D4", "program": "our DFT code", "values": {"formation energy": -4.245}, "minus_measured": {"formation energy": -0.007}, "volume_above_measured_percent": -0.1, "vCPU_hours": 0.028, "longest_run": "Our DFT code, r²SCAN+D4 single point (3 atoms, 1,024 k-points): 6 s on 4 vCPUs (Intel Xeon)"}, {"method": "r²SCAN+rVV10", "program": "our DFT code", "values": {"formation energy": -4.249, "cohesive energy": 8.27}, "minus_measured": {"formation energy": -0.011, "cohesive energy": 0.23}, "volume_above_measured_percent": -0.2, "vCPU_hours": 0.031, "longest_run": "Our DFT code, r²SCAN+rVV10 single point with band energies (3 atoms, 6×6×6 k-mesh, bands at 70 k-points): 5 s on 4 vCPUs (Intel Xeon)"}, {"method": "SCAN", "program": "VASP 6.6.1", "values": {"formation energy": -4.191}, "minus_measured": {"formation energy": 0.047}, "volume_above_measured_percent": 0.2}, {"method": "r²SCAN+rVV10, corrected for spin–orbit coupling", "program": "our DFT code", "structure_from": "r²SCAN+rVV10", "spin_orbit_shift_from": {"formation energy": "r²SCAN+rVV10+SOC in our DFT code"}, "values": {"formation energy": -4.247}, "minus_measured": {"formation energy": -0.009}, "vCPU_hours": 0.0056, "longest_run": "Our DFT code, r²SCAN+rVV10+SOC single point with band energies (3 atoms, 5×5×5 k-mesh, bands at 12 k-points): 5 s on 4 vCPUs (Intel Xeon)"}, {"method": "r²SCAN, corrected for spin–orbit coupling", "program": "our DFT code", "structure_from": "r²SCAN", "spin_orbit_shift_from": {"formation energy": "r²SCAN+SOC in our DFT code"}, "values": {"formation energy": -4.192}, "minus_measured": {"formation energy": 0.046}, "vCPU_hours": 0.0056, "longest_run": "Our DFT code, r²SCAN+SOC single point with band energies (3 atoms, 5×5×5 k-mesh, bands at 12 k-points): 5 s on 4 vCPUs (AMD EPYC)"}], "hybrid functionals": [{"method": "B3LYP", "program": "our DFT code", "values": {"formation energy": -4.254}, "minus_measured": {"formation energy": -0.016}, "volume_above_measured_percent": 2.7, "vCPU_hours": 0.094, "longest_run": "Our DFT code, B3LYP relaxation (3 atoms, 4×4×4 k-mesh, 4 steps): 7 s on 16 vCPUs (AMD EPYC)"}, {"method": "HSE06", "program": "our DFT code", "values": {"formation energy": -4.033}, "minus_measured": {"formation energy": 0.205}, "volume_above_measured_percent": -0.6, "vCPU_hours": 0.087, "longest_run": "Our DFT code, HSE06 relaxation (3 atoms, 4×4×4 k-mesh, 4 steps): 7 s on 16 vCPUs (Intel Xeon)"}, {"method": "HSE06", "program": "VASP 6.6.1", "values": {"formation energy": -4.036}, "minus_measured": {"formation energy": 0.202}, "volume_above_measured_percent": -0.4}, {"method": "HSE06+D3", "program": "our DFT code", "values": {"formation energy": -4.095}, "minus_measured": {"formation energy": 0.143}, "volume_above_measured_percent": -2.6, "vCPU_hours": 0.08, "longest_run": "Our DFT code, HSE06+D3 relaxation (3 atoms, 4×4×4 k-mesh, 4 steps): 5 s on 16 vCPUs (Intel Xeon)"}, {"method": "HSEsol", "program": "our DFT code", "values": {"formation energy": -4.124}, "minus_measured": {"formation energy": 0.114}, "volume_above_measured_percent": -2.5, "vCPU_hours": 0.11, "longest_run": "Our DFT code, HSEsol relaxation (3 atoms, 4×4×4 k-mesh, 5 steps): 11 s on 16 vCPUs (Intel Xeon)"}, {"method": "PBE0", "program": "our DFT code", "values": {"formation energy": -4.076}, "minus_measured": {"formation energy": 0.162}, "volume_above_measured_percent": -0.5, "vCPU_hours": 0.094, "longest_run": "Our DFT code, PBE0 relaxation (3 atoms, 4×4×4 k-mesh, 4 steps): 8 s on 16 vCPUs (AMD EPYC)"}, {"method": "r²SCAN0", "program": "our DFT code", "values": {"formation energy": -4.285}, "minus_measured": {"formation energy": -0.047}, "volume_above_measured_percent": -0.5, "vCPU_hours": 0.074, "longest_run": "Our DFT code, r²SCAN0 relaxation (3 atoms, 4×4×4 k-mesh, 4 steps): 6 s on 16 vCPUs (Intel Xeon)"}, {"method": "r²SCANh", "program": "our DFT code", "values": {"formation energy": -4.231}, "minus_measured": {"formation energy": 0.007}, "volume_above_measured_percent": 0.1, "vCPU_hours": 0.084, "longest_run": "Our DFT code, r²SCAN single point with band energies (3 atoms, 6×6×6 k-mesh, bands at 33 k-points): 6 s on 4 vCPUs (Intel Xeon)"}, {"method": "HSE06, corrected for spin–orbit coupling", "program": "our DFT code", "structure_from": "HSE06", "spin_orbit_shift_from": {"formation energy": "r²SCAN+SOC in our DFT code"}, "values": {"formation energy": -4.031}, "minus_measured": {"formation energy": 0.207}, "vCPU_hours": 0.09, "longest_run": "Our DFT code, HSE06+SOC single point with band energies (3 atoms, 5×5×5 k-mesh, bands at 3 k-points): 19 s on 16 vCPUs (Intel Xeon)"}], "the RPA": [{"method": "RPA", "program": "VASP 6.6.1", "structure_from": "r²SCAN", "uncertainty_of_the_calculation": {"formation energy": 0.21}, "notes": ["In our tests VASP's RPA missed the measured formation enthalpies of seven relaxed compounds of Th, U, Np and Pu by 0.20 eV per atom on average, mostly by binding them too weakly, and r²SCAN by 0.07.", "The RPA's orbitals, r²SCAN's and not PBEsol's, were chosen here partly because they matched measured energies and volumes slightly better, in tests that may have included this crystal."], "values": {"formation energy": -4.03}, "minus_measured": {"formation energy": 0.21}}]}, "without_a_value": [{"methods": ["revPBE+D3 in our DFT code"]}, {"methods": ["r²SCAN+D3 in our DFT code"]}, {"methods": ["AM05 in VASP"], "why": "It ran, and gave no value of this that we count. Its report says: Elemental O couldn't be calculated in AM05, so there is no formation energy."}, {"methods": ["r²SCAN in ABINIT"], "why": "Our set-up doesn't run it."}, {"methods": ["PBE+D3 in our DFT code"]}, {"methods": ["r²SCAN-L in VASP"], "why": "Our set-up doesn't run it."}, {"methods": ["OFR2 in VASP"], "why": "Our set-up doesn't run it."}, {"methods": ["AFQMC on cohesion, on r²SCAN in our DFT code"], "why": "Our set-up doesn't run it: This set-up of AFQMC has no energy for a free atom of Th."}, {"methods": ["diffusion Monte Carlo on cohesion, on r²SCAN in our DFT code"], "why": "Our set-up doesn't run it: This tool has no energy for a free atom of Th."}]}